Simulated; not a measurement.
{"formula": "Ta4AlC3", "space_group": "P6_3/mmc", "property": "stiffness", "units": {"isotropic shear modulus": "GPa", "isotropic Young's modulus": "GPa", "hardness": "GPa"}, "notes": ["Crystals usually soften as they warm, so a modulus that is measured at room temperature tends to lie below the true one at 0 K.", "A hardness depends on the load, and on the sample's defects and grain size.", "The starting structure is a calculated one from the Materials Project, with 16 atoms in the primitive cell.", "Two forms have this group. This is β, with some Ta in trigonal prisms of C, and α is calculated apart.", "A method without structure_from relaxed the crystal itself. Its time sums all of its runs on this crystal, with any search of magnetic orders. A method with structure_from starts from that ground state, whose runs its time leaves out, and so does one with relaxed_again_from, which then relaxes the crystal by its own method. Runs on elements and free atoms, which many crystals share, are mostly left out too. Machines differ, so like runs' times can differ severalfold. K-points are counted before symmetry."], "notes_on_several_methods": [{"methods": ["B3LYP", "PBE0", "r²SCAN0", "r²SCANh"], "note": "With unscreened exchange a metal's shear constants may be further off."}], "caution": "Some of these results are doubtful; see the notes after them.", "measured": [{"quantity": "isotropic shear modulus", "value": 132, "source": "quoted by Stikkelman, thesis, 2016"}, {"quantity": "isotropic Young's modulus", "value": 324, "source": "quoted by Stikkelman, thesis, 2016"}, {"quantity": "hardness", "value": 5.1, "conditions": "a Vickers hardness", "source": "quoted by Stikkelman, thesis, 2016"}], "calculated": {"the local density approximation": [{"method": "LDA", "program": "our DFT code", "structure_from": "LDA", "calculation": "small strains", "values": {"isotropic shear modulus": 163, "isotropic Young's modulus": 405}, "minus_measured": {"isotropic shear modulus": 31, "isotropic Young's modulus": 81}, "vCPU_hours": 0.94, "longest_run": "Our DFT code, LDA relaxation in a fixed cell for the elastic constants (16 atoms, 1,452 k-points, 5 steps): 1.7 min on 16 vCPUs (Intel Xeon)"}], "GGAs": [{"method": "AM05", "program": "VASP 6.6.1", "structure_from": "AM05", "calculation": "small strains", "values": {"isotropic shear modulus": 160, "isotropic Young's modulus": 397}, "minus_measured": {"isotropic shear modulus": 28, "isotropic Young's modulus": 73}}, {"method": "BLYP", "program": "our DFT code", "structure_from": "BLYP", "calculation": "small strains", "values": {"isotropic shear modulus": 130, "isotropic Young's modulus": 325}, "minus_measured": {"isotropic shear modulus": -2, "isotropic Young's modulus": 1}, "vCPU_hours": 0.81, "longest_run": "Our DFT code, BLYP relaxation in a fixed cell for the elastic constants (16 atoms, 1,452 k-points, 5 steps): 70 s on 16 vCPUs (AMD EPYC)"}, {"method": "PBE", "program": "our DFT code", "structure_from": "PBE", "calculation": "small strains", "values": {"isotropic shear modulus": 149, "isotropic Young's modulus": 369}, "minus_measured": {"isotropic shear modulus": 17, "isotropic Young's modulus": 45}, "vCPU_hours": 0.92, "longest_run": "Our DFT code, PBE relaxation in a fixed cell for the elastic constants (16 atoms, 1,452 k-points, 5 steps): 1.9 min on 16 vCPUs (Intel Xeon)"}, {"method": "PBEsol", "program": "our DFT code", "structure_from": "PBEsol", "calculation": "small strains", "values": {"isotropic shear modulus": 158, "isotropic Young's modulus": 392}, "minus_measured": {"isotropic shear modulus": 26, "isotropic Young's modulus": 68}, "vCPU_hours": 0.76, "longest_run": "Our DFT code, PBEsol relaxation in a fixed cell for the elastic constants (16 atoms, 1,452 k-points, 5 steps): 69 s on 16 vCPUs (AMD EPYC)"}, {"method": "revPBE", "program": "our DFT code", "structure_from": "revPBE", "calculation": "small strains", "values": {"isotropic shear modulus": 145, "isotropic Young's modulus": 360}, "minus_measured": {"isotropic shear modulus": 13, "isotropic Young's modulus": 36}, "vCPU_hours": 0.77, "longest_run": "Our DFT code, revPBE relaxation in a fixed cell for the elastic constants (16 atoms, 1,452 k-points, 5 steps): 61 s on 16 vCPUs (AMD EPYC)"}, {"method": "RPBE", "program": "our DFT code", "structure_from": "RPBE", "calculation": "small strains", "values": {"isotropic shear modulus": 144, "isotropic Young's modulus": 357}, "minus_measured": {"isotropic shear modulus": 12, "isotropic Young's modulus": 33}, "vCPU_hours": 0.73, "longest_run": "Our DFT code, RPBE relaxation in a fixed cell for the elastic constants (16 atoms, 1,452 k-points, 5 steps): 67 s on 16 vCPUs (AMD EPYC)"}], "GGAs with dispersion forces": [{"method": "BEEF-vdW", "program": "VASP 6.6.1", "structure_from": "BEEF-vdW", "calculation": "small strains", "values": {"isotropic shear modulus": 149, "isotropic Young's modulus": 371}, "minus_measured": {"isotropic shear modulus": 17, "isotropic Young's modulus": 47}}, {"method": "optB86b-vdW", "program": "VASP 6.6.1", "structure_from": "optB86b-vdW", "calculation": "small strains", "values": {"isotropic shear modulus": 152, "isotropic Young's modulus": 377}, "minus_measured": {"isotropic shear modulus": 20, "isotropic Young's modulus": 53}}, {"method": "optB88-vdW", "program": "VASP 6.6.1", "structure_from": "optB88-vdW", "calculation": "small strains", "values": {"isotropic shear modulus": 145, "isotropic Young's modulus": 362}, "minus_measured": {"isotropic shear modulus": 13, "isotropic Young's modulus": 38}}, {"method": "PBE+D3", "program": "our DFT code", "structure_from": "PBE+D3", "calculation": "small strains", "values": {"isotropic shear modulus": 160, "isotropic Young's modulus": 396}, "minus_measured": {"isotropic shear modulus": 28, "isotropic Young's modulus": 72}, "vCPU_hours": 0.9, "longest_run": "Our DFT code, PBE+D3 relaxation in a fixed cell for the elastic constants (16 atoms, 1,452 k-points, 5 steps): 1.7 min on 16 vCPUs (Intel Xeon)"}, {"method": "rev-vdW-DF2", "program": "VASP 6.6.1", "structure_from": "rev-vdW-DF2", "calculation": "small strains", "values": {"isotropic shear modulus": 151, "isotropic Young's modulus": 376}, "minus_measured": {"isotropic shear modulus": 19, "isotropic Young's modulus": 52}}, {"method": "revPBE+D3", "program": "our DFT code", "structure_from": "revPBE+D3", "calculation": "small strains", "values": {"isotropic shear modulus": 166, "isotropic Young's modulus": 410}, "minus_measured": {"isotropic shear modulus": 34, "isotropic Young's modulus": 86}, "vCPU_hours": 0.69, "longest_run": "Our DFT code, revPBE+D3 relaxation in a fixed cell for the elastic constants (16 atoms, 1,452 k-points, 6 steps): 57 s on 16 vCPUs (AMD EPYC)"}, {"method": "rVV10", "program": "VASP 6.6.1", "structure_from": "rVV10", "calculation": "small strains", "values": {"isotropic shear modulus": 141, "isotropic Young's modulus": 352}, "minus_measured": {"isotropic shear modulus": 9, "isotropic Young's modulus": 28}}, {"method": "vdW-DF-cx", "program": "VASP 6.6.1", "structure_from": "vdW-DF-cx", "calculation": "small strains", "values": {"isotropic shear modulus": 155, "isotropic Young's modulus": 386}, "minus_measured": {"isotropic shear modulus": 23, "isotropic Young's modulus": 62}}, {"method": "vdW-DF2", "program": "VASP 6.6.1", "structure_from": "vdW-DF2", "calculation": "small strains", "values": {"isotropic shear modulus": 123, "isotropic Young's modulus": 310}, "minus_measured": {"isotropic shear modulus": -9, "isotropic Young's modulus": -14}}, {"method": "vdW-DF3-opt2", "program": "VASP 6.6.1", "structure_from": "vdW-DF3-opt2", "calculation": "small strains", "values": {"isotropic shear modulus": 152, "isotropic Young's modulus": 378}, "minus_measured": {"isotropic shear modulus": 20, "isotropic Young's modulus": 54}}], "meta-GGAs": [{"method": "LAK", "program": "VASP 6.6.1", "structure_from": "LAK", "calculation": "small strains", "values": {"isotropic shear modulus": 157, "isotropic Young's modulus": 390}, "minus_measured": {"isotropic shear modulus": 25, "isotropic Young's modulus": 66}}, {"method": "MS2", "program": "VASP 6.6.1", "structure_from": "MS2", "calculation": "small strains", "values": {"isotropic shear modulus": 159, "isotropic Young's modulus": 394}, "minus_measured": {"isotropic shear modulus": 27, "isotropic Young's modulus": 70}}, {"method": "OFR2", "program": "VASP 6.6.1", "structure_from": "OFR2", "calculation": "small strains", "values": {"isotropic shear modulus": 151, "isotropic Young's modulus": 378}, "minus_measured": {"isotropic shear modulus": 19, "isotropic Young's modulus": 54}}, {"method": "revTPSS", "program": "VASP 6.6.1", "structure_from": "revTPSS", "calculation": "small strains", "values": {"isotropic shear modulus": 159, "isotropic Young's modulus": 394}, "minus_measured": {"isotropic shear modulus": 27, "isotropic Young's modulus": 70}}, {"method": "r²SCAN", "program": "our DFT code", "structure_from": "r²SCAN", "calculation": "small strains", "values": {"isotropic shear modulus": 158, "isotropic Young's modulus": 392}, "minus_measured": {"isotropic shear modulus": 26, "isotropic Young's modulus": 68}, "vCPU_hours": 2.3, "longest_run": "Our DFT code, r²SCAN relaxation in a fixed cell for the elastic constants (16 atoms, 1,452 k-points, 5 steps): 5.5 min on 16 vCPUs (AMD EPYC)"}, {"method": "r²SCAN", "program": "VASP 6.6.1", "structure_from": "r²SCAN", "calculation": "small strains", "values": {"isotropic shear modulus": 157, "isotropic Young's modulus": 391}, "minus_measured": {"isotropic shear modulus": 25, "isotropic Young's modulus": 67}}, {"method": "r²SCAN+D3", "program": "our DFT code", "structure_from": "r²SCAN+D3", "calculation": "small strains", "values": {"isotropic shear modulus": 163, "isotropic Young's modulus": 405}, "minus_measured": {"isotropic shear modulus": 31, "isotropic Young's modulus": 81}, "vCPU_hours": 1.9, "longest_run": "Our DFT code, r²SCAN+D3 relaxation in a fixed cell for the elastic constants (16 atoms, 1,452 k-points, 5 steps): 3.0 min on 16 vCPUs (Intel Xeon)"}, {"method": "r²SCAN+D4", "program": "our DFT code", "structure_from": "r²SCAN+D4", "calculation": "small strains", "values": {"isotropic shear modulus": 160, "isotropic Young's modulus": 398}, "minus_measured": {"isotropic shear modulus": 28, "isotropic Young's modulus": 74}, "vCPU_hours": 1.9, "longest_run": "Our DFT code, r²SCAN+D4 relaxation in a fixed cell for the elastic constants (16 atoms, 1,452 k-points, 5 steps): 3.1 min on 16 vCPUs (Intel Xeon)"}, {"method": "r²SCAN+rVV10", "program": "our DFT code", "structure_from": "r²SCAN+rVV10", "calculation": "small strains", "values": {"isotropic shear modulus": 161, "isotropic Young's modulus": 400}, "minus_measured": {"isotropic shear modulus": 29, "isotropic Young's modulus": 76}, "vCPU_hours": 1.4, "longest_run": "Our DFT code, r²SCAN+rVV10 relaxation in a fixed cell for the elastic constants (16 atoms, 1,452 k-points, 5 steps): 2.1 min on 16 vCPUs (AMD EPYC)"}, {"method": "SCAN", "program": "VASP 6.6.1", "structure_from": "SCAN", "calculation": "small strains", "values": {"isotropic shear modulus": 156, "isotropic Young's modulus": 389}, "minus_measured": {"isotropic shear modulus": 24, "isotropic Young's modulus": 65}}], "hybrid functionals": [{"method": "B3LYP", "program": "our DFT code", "structure_from": "B3LYP", "calculation": "small strains in a hybrid", "notes": ["Our DFT code strained the relaxed crystal in B3LYP. Its stresses are corrected for a coarse k-mesh by runs of r²SCAN."], "caution": "Some of these results are doubtful; see the notes after them.", "values": {"isotropic shear modulus": 145, "isotropic Young's modulus": 363}, "minus_measured": {"isotropic shear modulus": 13, "isotropic Young's modulus": 39}, "vCPU_hours": 9.8, "longest_run": "Our DFT code, B3LYP relaxation in a fixed cell for the elastic constants (16 atoms, 64 k-points, 5 steps): 9.2 min on 16 vCPUs (Intel Xeon)", "notes_on_the_results": {"notes": ["With 162 k-points on the coarse mesh in place of 64, the bulk and shear moduli are 240 and 143 GPa, and single strains' stiffnesses move by up to 3%."]}}, {"method": "HSE06", "program": "our DFT code", "structure_from": "HSE06", "calculation": "small strains in HSE06", "notes": ["Our DFT code strained the relaxed crystal in HSE06. Its stresses are corrected for a coarse k-mesh by runs of r²SCAN."], "values": {"isotropic shear modulus": 163, "isotropic Young's modulus": 404}, "minus_measured": {"isotropic shear modulus": 31, "isotropic Young's modulus": 80}, "vCPU_hours": 6.3, "longest_run": "Our DFT code, HSE06 relaxation in a fixed cell for the elastic constants (16 atoms, 64 k-points, 6 steps): 3.7 min on 16 vCPUs (AMD EPYC)", "notes_on_the_results": {"notes": ["With 162 k-points on the coarse mesh in place of 64, the bulk and shear moduli are 258 and 163 GPa, and single strains' stiffnesses move by up to 1%."]}}, {"method": "HSE06+D3", "program": "our DFT code", "structure_from": "HSE06+D3", "calculation": "small strains in HSE06", "notes": ["Our DFT code strained the relaxed crystal in HSE06+D3. Its stresses are corrected for a coarse k-mesh by runs of r²SCAN+rVV10."], "values": {"isotropic shear modulus": 179, "isotropic Young's modulus": 443}, "minus_measured": {"isotropic shear modulus": 47, "isotropic Young's modulus": 119}, "vCPU_hours": 7.4, "longest_run": "Our DFT code, HSE06+D3 single point for the elastic constants (16 atoms, 162 k-points): 4.1 min on 16 vCPUs (Intel Xeon)", "notes_on_the_results": {"notes": ["With 162 k-points on the coarse mesh in place of 64, the bulk and shear moduli are 278 and 179 GPa, and single strains' stiffnesses move by up to 1%."]}}, {"method": "HSEsol", "program": "our DFT code", "structure_from": "HSEsol", "calculation": "small strains in a hybrid", "notes": ["Our DFT code strained the relaxed crystal in HSEsol. Its stresses are corrected for a coarse k-mesh by runs of r²SCAN."], "caution": "Some of these results are doubtful; see the notes after them.", "values": {"isotropic shear modulus": 170, "isotropic Young's modulus": 421}, "minus_measured": {"isotropic shear modulus": 38, "isotropic Young's modulus": 97}, "vCPU_hours": 7.3, "longest_run": "Our DFT code, HSEsol relaxation in a fixed cell for the elastic constants (16 atoms, 64 k-points, 6 steps): 4.5 min on 16 vCPUs (Intel Xeon)", "notes_on_the_results": {"notes": ["With 162 k-points on the coarse mesh in place of 64, the bulk and shear moduli are 267 and 170 GPa, and single strains' stiffnesses move by up to 1%."]}}, {"method": "PBE0", "program": "our DFT code", "structure_from": "PBE0", "calculation": "small strains in a hybrid", "notes": ["Our DFT code strained the relaxed crystal in PBE0. Its stresses are corrected for a coarse k-mesh by runs of r²SCAN."], "caution": "Some of these results are doubtful; see the notes after them.", "values": {"isotropic shear modulus": 165, "isotropic Young's modulus": 408}, "minus_measured": {"isotropic shear modulus": 33, "isotropic Young's modulus": 84}, "vCPU_hours": 9.3, "longest_run": "Our DFT code, PBE0 relaxation in a fixed cell for the elastic constants (16 atoms, 64 k-points, 6 steps): 8.7 min on 16 vCPUs (Intel Xeon)", "notes_on_the_results": {"notes": ["With 162 k-points on the coarse mesh in place of 64, the bulk and shear moduli are 260 and 161 GPa, and single strains' stiffnesses move by up to 5%."]}}, {"method": "r²SCAN0", "program": "our DFT code", "structure_from": "r²SCAN0", "calculation": "small strains in a hybrid", "notes": ["Our DFT code strained the relaxed crystal in r²SCAN0. Its stresses are corrected for a coarse k-mesh by runs of r²SCAN."], "caution": "Some of these results are doubtful; see the notes after them.", "values": {"isotropic shear modulus": 168, "isotropic Young's modulus": 416}, "minus_measured": {"isotropic shear modulus": 36, "isotropic Young's modulus": 92}, "vCPU_hours": 9.0, "longest_run": "Our DFT code, r²SCAN0 relaxation in a fixed cell for the elastic constants (16 atoms, 64 k-points, 6 steps): 7.2 min on 16 vCPUs (Intel Xeon)", "notes_on_the_results": {"notes": ["With 162 k-points on the coarse mesh in place of 64, the bulk and shear moduli are 267 and 163 GPa, and single strains' stiffnesses move by up to 5%."]}}, {"method": "r²SCANh", "program": "our DFT code", "structure_from": "r²SCANh", "calculation": "small strains in a hybrid", "notes": ["Our DFT code strained the relaxed crystal in r²SCANh. Its stresses are corrected for a coarse k-mesh by runs of r²SCAN."], "caution": "Some of these results are doubtful; see the notes after them.", "values": {"isotropic shear modulus": 161, "isotropic Young's modulus": 401}, "minus_measured": {"isotropic shear modulus": 29, "isotropic Young's modulus": 77}, "vCPU_hours": 6.9, "longest_run": "Our DFT code, r²SCANh relaxation in a fixed cell for the elastic constants (16 atoms, 64 k-points, 5 steps): 4.4 min on 16 vCPUs (AMD EPYC)", "notes_on_the_results": {"notes": ["With 162 k-points on the coarse mesh in place of 64, the bulk and shear moduli are 258 and 160 GPa, and single strains' stiffnesses move by up to 2%."]}}]}, "notes_on_the_results": {"notes_on_several_methods": [{"methods": ["B3LYP", "HSEsol", "PBE0", "r²SCAN0", "r²SCANh"], "note": "r²SCAN has next to no gap there, so that correction is rough."}]}}